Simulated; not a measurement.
{"formula": "CeCoIn5", "space_group": "P4/mmm", "property": "magnetic order and moments", "units": {}, "notes": ["The measured volume is a single paper's, mostly at room temperature, and other papers' can differ from it by 1 or 2%.", "The starting structure is a measured one from the Crystallography Open Database, with 7 atoms in the primitive cell.", "Each ground state has the lowest of a few collinear magnetic orders, which needn't be the real crystal's.", "A method without structure_from relaxed the crystal itself. Its time sums all of its runs on this crystal, with any search of magnetic orders. A method with structure_from starts from that ground state, whose runs its time leaves out, and so does one with relaxed_again_from, which then relaxes the crystal by its own method. Runs on elements and free atoms, which many crystals share, are mostly left out too. Machines differ, so like runs' times can differ severalfold. K-points are counted before symmetry."], "measured": [{"quantity": "magnetic order", "value": "none", "source": "quoted by Kaczorowski et al., arXiv:1001.4607, 2010"}], "calculated": {"the local density approximation": [{"method": "LDA, among collinear orders", "program": "our DFT code", "qualified_as": {"magnetic order": "undecided"}, "values": {"magnetic order": "ferromagnetic"}, "volume_above_measured_percent": -6.6, "vCPU_hours": 4.0, "longest_run": "Our DFT code, LDA single point (14 atoms, 108 k-points, spin-polarised, light settings): 3.2 min on 4 vCPUs (Intel Xeon)"}], "GGAs": [{"method": "AM05, among collinear orders", "program": "VASP 6.6.1", "values": {"magnetic order": "none"}, "volume_above_measured_percent": -3.8}, {"method": "BLYP, among collinear orders", "program": "our DFT code", "values": {"magnetic order": "antiferromagnetic"}, "volume_above_measured_percent": 10.2, "vCPU_hours": 2.4, "longest_run": "Our DFT code, BLYP single point (14 atoms, 128 k-points, spin-polarised, light settings): 2.2 min on 4 vCPUs (AMD EPYC)"}, {"method": "PBE, among collinear orders", "program": "our DFT code", "values": {"magnetic order": "ferromagnetic"}, "volume_above_measured_percent": 2.1, "vCPU_hours": 1.9, "longest_run": "Our DFT code, PBE single point (7 atoms, 576 k-points, spin-polarised): 1.9 min on 16 vCPUs (Intel Xeon)"}, {"method": "PBEsol, among collinear orders", "program": "our DFT code", "values": {"magnetic order": "ferromagnetic"}, "volume_above_measured_percent": -3.4, "vCPU_hours": 2.0, "longest_run": "Our DFT code, PBEsol single point (14 atoms, 96 k-points, spin-polarised, light settings): 5.6 min on 4 vCPUs (Intel Xeon)"}, {"method": "revPBE, among collinear orders", "program": "our DFT code", "qualified_as": {"magnetic order": "undecided"}, "values": {"magnetic order": "ferromagnetic"}, "volume_above_measured_percent": 4.7, "vCPU_hours": 1.1, "longest_run": "Our DFT code, revPBE relaxation (7 atoms, 256 k-points, spin-polarised, 6 steps): 1.8 min on 4 vCPUs (AMD EPYC)"}, {"method": "RPBE, among collinear orders", "program": "our DFT code", "qualified_as": {"magnetic order": "undecided"}, "values": {"magnetic order": "ferromagnetic"}, "volume_above_measured_percent": 5.7, "vCPU_hours": 1.9, "longest_run": "Our DFT code, RPBE single point (28 atoms, 54 k-points, spin-polarised, light settings): 1.8 min on 16 vCPUs (AMD EPYC)"}], "GGAs with dispersion forces": [{"method": "optB86b-vdW, among collinear orders", "program": "VASP 6.6.1", "qualified_as": {"magnetic order": "undecided"}, "values": {"magnetic order": "ferromagnetic"}, "volume_above_measured_percent": -0.9}, {"method": "PBE+D3, among collinear orders", "program": "our DFT code", "values": {"magnetic order": "ferromagnetic"}, "volume_above_measured_percent": -1.9, "vCPU_hours": 2.0, "longest_run": "Our DFT code, PBE+D3 single point (14 atoms, 128 k-points, spin-polarised, light settings): 2.8 min on 4 vCPUs (Intel Xeon)"}, {"method": "rev-vdW-DF2, among collinear orders", "program": "VASP 6.6.1", "qualified_as": {"magnetic order": "undecided"}, "values": {"magnetic order": "ferromagnetic"}, "volume_above_measured_percent": 0.3}, {"method": "revPBE+D3, among collinear orders", "program": "our DFT code", "values": {"magnetic order": "ferromagnetic"}, "volume_above_measured_percent": -2.9, "vCPU_hours": 2.9, "longest_run": "Our DFT code, revPBE+D3 single point (28 atoms, 48 k-points, spin-polarised, light settings): 4.3 min on 16 vCPUs (Intel Xeon)"}, {"method": "rVV10, among collinear orders", "program": "VASP 6.6.1", "values": {"magnetic order": "ferromagnetic"}, "volume_above_measured_percent": 4.2}, {"method": "vdW-DF-cx, among collinear orders", "program": "VASP 6.6.1", "qualified_as": {"magnetic order": "undecided"}, "values": {"magnetic order": "ferromagnetic"}, "volume_above_measured_percent": -2.6}, {"method": "vdW-DF3-opt2, among collinear orders", "program": "VASP 6.6.1", "qualified_as": {"magnetic order": "undecided"}, "values": {"magnetic order": "ferromagnetic"}, "volume_above_measured_percent": -0.9}], "meta-GGAs": [{"method": "LAK, among collinear orders", "program": "VASP 6.6.1", "values": {"magnetic order": "antiferromagnetic"}, "volume_above_measured_percent": 10.1}, {"method": "revTPSS, among collinear orders", "program": "VASP 6.6.1", "qualified_as": {"magnetic order": "undecided"}, "values": {"magnetic order": "ferromagnetic"}, "volume_above_measured_percent": -3.9}, {"method": "r²SCAN+D3, among collinear orders", "program": "our DFT code", "qualified_as": {"magnetic order": "its energy against the other sort of order wasn't established"}, "notes": ["In our tests, without D3, r²SCAN made most magnetic metals' net moments too large, a few by over half. A weak moment can be several times too large, and even a large one may not be real."], "values": {"magnetic order": "antiferromagnetic"}, "volume_above_measured_percent": -1.1, "vCPU_hours": 2.5, "longest_run": "Our DFT code, r²SCAN+D3 single point (7 atoms, 576 k-points, spin-polarised): 2.4 min on 4 vCPUs (Intel Xeon)"}, {"method": "r²SCAN+D4, among collinear orders", "program": "our DFT code", "qualified_as": {"magnetic order": "its energy against the other sort of order wasn't established"}, "notes": ["In our tests, without D4, r²SCAN made most magnetic metals' net moments too large, a few by over half. A weak moment can be several times too large, and even a large one may not be real."], "values": {"magnetic order": "antiferromagnetic"}, "volume_above_measured_percent": -0.3, "vCPU_hours": 2.4, "longest_run": "Our DFT code, r²SCAN+D4 single point (7 atoms, 576 k-points, spin-polarised): 4.5 min on 4 vCPUs (Intel Xeon)"}, {"method": "r²SCAN+rVV10, among collinear orders", "program": "our DFT code", "qualified_as": {"magnetic order": "its energy against the other sort of order wasn't established"}, "notes": ["In our tests, without rVV10, r²SCAN made most magnetic metals' net moments too large, a few by over half. A weak moment can be several times too large, and even a large one may not be real."], "values": {"magnetic order": "antiferromagnetic"}, "volume_above_measured_percent": -1.0, "vCPU_hours": 3.2, "longest_run": "Our DFT code, r²SCAN+rVV10 single point (14 atoms, 96 k-points, spin-polarised, light settings): 4.9 min on 4 vCPUs (Intel Xeon)"}, {"method": "r²SCAN, among collinear orders", "program": "our DFT code", "qualified_as": {"magnetic order": "its energy against the other sort of order wasn't established"}, "notes": ["In our tests r²SCAN made most magnetic metals' net moments too large, a few by over half. A weak moment can be several times too large, and even a large one may not be real."], "values": {"magnetic order": "antiferromagnetic"}, "volume_above_measured_percent": 0.8, "vCPU_hours": 2.7, "longest_run": "Our DFT code, r²SCAN single point (14 atoms, 96 k-points, spin-polarised, light settings): 3.7 min on 4 vCPUs (AMD EPYC)"}, {"method": "r²SCAN, among collinear orders", "program": "VASP 6.6.1", "qualified_as": {"magnetic order": "its energy against the other sort of order wasn't established"}, "notes": ["In our tests r²SCAN made most magnetic metals' net moments too large, a few by over half. A weak moment can be several times too large, and even a large one may not be real."], "values": {"magnetic order": "antiferromagnetic"}, "volume_above_measured_percent": 1.0}], "hybrid functionals": [{"method": "B3LYP, among a few collinear orders from r²SCAN's search", "program": "our DFT code", "qualified_as": {"magnetic order": "its energy against the other sort of order wasn't established"}, "values": {"magnetic order": "antiferromagnetic"}, "volume_above_measured_percent": 10.6, "vCPU_hours": 32, "longest_run": "Our DFT code, B3LYP relaxation (14 atoms, 54 k-points, spin-polarised, 5 steps): 25 min on 16 vCPUs (AMD EPYC)"}, {"method": "HSE06+D3, among a few collinear orders from r²SCAN's search", "program": "our DFT code", "qualified_as": {"magnetic order": "its energy against the other sort of order wasn't established"}, "values": {"magnetic order": "antiferromagnetic"}, "volume_above_measured_percent": -1.9, "vCPU_hours": 21, "longest_run": "Our DFT code, HSE06+D3 relaxation (14 atoms, 54 k-points, spin-polarised, 5 steps): 20 min on 16 vCPUs (AMD EPYC)"}, {"method": "HSE06, among a few collinear orders from r²SCAN's search", "program": "our DFT code", "qualified_as": {"magnetic order": "its energy against the other sort of order wasn't established"}, "values": {"magnetic order": "antiferromagnetic"}, "volume_above_measured_percent": 4.9, "vCPU_hours": 22, "longest_run": "Our DFT code, HSE06 relaxation (14 atoms, 54 k-points, spin-polarised, 5 steps): 31 min on 16 vCPUs (Intel Xeon)"}, {"method": "HSEsol, among a few collinear orders from r²SCAN's search", "program": "our DFT code", "qualified_as": {"magnetic order": "its energy against the other sort of order wasn't established"}, "values": {"magnetic order": "antiferromagnetic"}, "volume_above_measured_percent": 0.2, "vCPU_hours": 27, "longest_run": "Our DFT code, HSEsol relaxation (14 atoms, 54 k-points, spin-polarised, 4 steps): 32 min on 16 vCPUs (Intel Xeon)"}, {"method": "PBE0, among a few collinear orders from r²SCAN's search", "program": "our DFT code", "qualified_as": {"magnetic order": "its energy against the other sort of order wasn't established"}, "values": {"magnetic order": "antiferromagnetic"}, "volume_above_measured_percent": 4.3, "vCPU_hours": 37, "longest_run": "Our DFT code, PBE0 relaxation (14 atoms, 54 k-points, spin-polarised, 5 steps): 44 min on 16 vCPUs (Intel Xeon)"}, {"method": "r²SCAN0, among a few collinear orders from r²SCAN's search", "program": "our DFT code", "qualified_as": {"magnetic order": "its energy against the other sort of order wasn't established"}, "values": {"magnetic order": "ferrimagnetic"}, "volume_above_measured_percent": 4.8, "vCPU_hours": 27, "longest_run": "Our DFT code, r²SCAN0 relaxation (14 atoms, 54 k-points, spin-polarised, 5 steps): 26 min on 16 vCPUs (AMD EPYC)"}, {"method": "r²SCANh, among a few collinear orders from r²SCAN's search", "program": "our DFT code", "qualified_as": {"magnetic order": "its energy against the other sort of order wasn't established"}, "values": {"magnetic order": "antiferromagnetic"}, "volume_above_measured_percent": 2.7, "vCPU_hours": 19, "longest_run": "Our DFT code, r²SCANh single point (14 atoms, 54 k-points, spin-polarised): 15 min on 16 vCPUs (Intel Xeon)"}]}, "without_a_value": [{"methods": ["SCAN in VASP"], "why": "Our set-up doesn't run it."}, {"methods": ["BEEF-vdW in VASP"], "why": "It gave no result. The electrons did not reach self-consistency."}, {"methods": ["PBE+U in our DFT code"], "why": "Our set-up doesn't run it: PBE+U's Hubbard U and elements' energies were fitted to oxides, and don't hold in an alloy."}, {"methods": ["MS2 in VASP"], "why": "It gave no result. The electrons settled in another state when the bands were calculated."}, {"methods": ["OFR2 in VASP"], "why": "Our set-up doesn't run it."}]}